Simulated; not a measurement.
{"formula": "CaMg(CO3)2", "space_group": "R-3", "property": "heat capacity and entropy", "units": {"heat capacity": "J/(K·mol of atoms)", "standard entropy": "J/(K·mol of atoms)"}, "notes": ["A measured heat capacity is at constant pressure, and so tends to lie above one at constant volume. It also includes any share of the spins and of the conduction electrons.", "A measured entropy includes any share of the spins and of the conduction electrons, and what expansion adds, which a value at a fixed volume leaves out.", "The starting structure is a measured one from the Crystallography Open Database, with 10 atoms in the primitive cell.", "A method without structure_from relaxed the crystal itself. Its time sums all of its runs on this crystal, with any search of magnetic orders. A method with structure_from starts from that ground state, whose runs its time leaves out, and so does one with relaxed_again_from, which then relaxes the crystal by its own method. Runs on elements and free atoms, which many crystals share, are mostly left out too. Machines differ, so like runs' times can differ severalfold. K-points are counted before symmetry."], "measured": [{"quantity": "heat capacity", "value": 15.75, "conditions": "at 298 K", "source": "assessed by Robie and Hemingway, U.S. Geological Survey Bulletin 2131, 1995"}, {"quantity": "standard entropy", "value": 15.52, "conditions": "at 298 K", "source": "assessed by Robie and Hemingway, U.S. Geological Survey Bulletin 2131, 1995"}], "calculated": {"learned potentials": [{"method": "PET-MAD, quasi-harmonic to first order, at constant pressure, on a structure that the potential relaxed and DFT didn't, at 300 K", "program": "the learned potential PET-MAD", "relaxed_again_from": "r²SCAN", "calculation": "quasi-harmonic phonons in a learned potential", "values": {"heat capacity": 15.7}, "minus_measured": {"heat capacity": -0.1}, "vCPU_hours": 0.096, "longest_run": "The learned potential PET-MAD, relaxation, and quasi-harmonic phonons in supercells (10-atom unit cell): 74 s on 4 vCPUs (Intel Xeon)"}, {"method": "PET-OMAD, quasi-harmonic to first order, at constant pressure, on a structure that the potential relaxed and DFT didn't, at 300 K", "program": "the learned potential PET-OMAD", "relaxed_again_from": "r²SCAN", "calculation": "quasi-harmonic phonons in a learned potential", "values": {"heat capacity": 15.9}, "minus_measured": {"heat capacity": 0.2}, "vCPU_hours": 0.059, "longest_run": "The learned potential PET-OMAD, relaxation, and quasi-harmonic phonons in supercells (10-atom unit cell): 44 s on 4 vCPUs (Intel Xeon)"}, {"method": "PET-OMat, quasi-harmonic to first order, at constant pressure, on a structure that the potential relaxed and DFT didn't, at 300 K", "program": "the learned potential PET-OMat", "relaxed_again_from": "r²SCAN", "calculation": "quasi-harmonic phonons in a learned potential", "values": {"heat capacity": 16.2}, "minus_measured": {"heat capacity": 0.4}, "vCPU_hours": 0.061, "longest_run": "The learned potential PET-OMat, relaxation, and quasi-harmonic phonons in supercells (10-atom unit cell): 47 s on 4 vCPUs (Intel Xeon)"}], "GGAs": [{"method": "PBEsol, quasi-harmonic to first order, at constant pressure, with the electrons' part, if any, at 300 K, on the crystal relaxed again in that", "program": "The DFT code; the learned potential PET-OMAD; the learned potential PET-MAD; the learned potential PET-OMat", "relaxed_again_from": "r²SCAN", "calculation": "quasi-harmonic phonons", "notes": ["Learned potentials only chose its wavevectors and screened its stability."], "values": {"heat capacity": 15.8}, "minus_measured": {"heat capacity": 0.1}, "vCPU_hours": 4.1, "longest_run": "PBEsol single point (40 atoms, 24 k-points): 85 s on 4 vCPUs (Intel Xeon)"}], "meta-GGAs": [{"method": "r²SCAN, quasi-harmonic to first order, at constant pressure, with the electrons' part, if any, at 300 K", "program": "The DFT code; the learned potential PET-OMAD; the learned potential PET-MAD; the learned potential PET-OMat", "structure_from": "r²SCAN", "calculation": "quasi-harmonic phonons", "notes": ["Learned potentials only chose its wavevectors and screened its stability."], "values": {"heat capacity": 15.6}, "minus_measured": {"heat capacity": -0.2}, "vCPU_hours": 6.7, "longest_run": "r²SCAN single point (20 atoms, 60 k-points): 1.9 min on 4 vCPUs (Intel Xeon)"}]}}